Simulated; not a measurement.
{"formula": "CaFeSi2O6", "space_group": "C2/c", "property": "formation and cohesive energy", "units": {"formation energy": "eV per atom", "cohesive energy": "eV per atom"}, "notes": ["A measured enthalpy of formation is usually for about 298 K, and from the elements in their standard states. It includes zero-point motion and the heat that the compound and its elements take up from 0 K, which a calculated formation energy leaves out.", "The measured volume is a single paper's, mostly at room temperature, and other papers' can differ from it by 1 or 2%.", "The starting structure is a measured one from the Crystallography Open Database, with 20 atoms in the primitive cell.", "The ground states with a U are in r²SCAN+U (U = 2.5 eV on Fe) and PBE+U (U = 3.5 eV on Fe).", "Each ground state has the lowest of a few collinear magnetic orders, which needn't be the real crystal's.", "A method without structure_from relaxed the crystal itself. Its time sums all of its runs on this crystal, with any search of magnetic orders. A method with structure_from starts from that ground state, whose runs its time leaves out, and so does one with relaxed_again_from, which then relaxes the crystal by its own method. Runs on elements and free atoms, which many crystals share, are mostly left out too. Machines differ, so like runs' times can differ severalfold. K-points are counted before symmetry."], "measured": [{"quantity": "enthalpy of formation", "value": -2.943, "conditions": "at 298 K, taken here to be of the form with space group C2/c", "source": "assessed by Robie and Hemingway, U.S. Geological Survey Bulletin 2131, 1995"}, {"quantity": "cohesive energy", "value": 6.04, "conditions": "as an enthalpy, which we made from the first enthalpy of formation above and the elements' measured enthalpies of atomisation at 298 K", "source": "for the elements, Cox et al., CODATA Key Values for Thermodynamics, 1989; McBride et al., NASA Glenn Coefficients for Calculating Thermodynamic Properties of Individual Species, 2002", "remark": "Vibrations, and the free atoms' spin–orbit coupling, usually put such a value below the cohesive energy that is calculated without them, most of all with light or with heavy elements."}], "calculated": {"the local density approximation": [{"method": "LDA", "program": "our DFT code", "notes": ["The ground state's runs didn't search the filling of the open d or f shell, so a state of lower energy, perhaps with a gap, may have been missed.", "Its PAW files were made for PBE, and in tests two programs' LDA formation energies typically differed by 0.01 eV per atom, and by 0.02 in oxides."], "values": {"formation energy": -2.803}, "minus_measured": {"formation energy": 0.14}, "volume_above_measured_percent": -5.9, "magnetic_order": "antiferromagnetic", "vCPU_hours": 3.2, "longest_run": "Our DFT code, LDA relaxation (20 atoms, 168 k-points, spin-polarised, 10 steps): 2.1 min on 16 vCPUs (Intel Xeon)"}], "GGAs": [{"method": "BLYP", "program": "our DFT code", "values": {"formation energy": -2.595}, "minus_measured": {"formation energy": 0.348}, "volume_above_measured_percent": 5.0, "magnetic_order": "antiferromagnetic", "vCPU_hours": 2.6, "longest_run": "Our DFT code, BLYP relaxation (20 atoms, 168 k-points, spin-polarised, 12 steps): 3.7 min on 16 vCPUs (Intel Xeon)"}, {"method": "PBE", "program": "our DFT code", "values": {"formation energy": -2.488}, "minus_measured": {"formation energy": 0.455}, "volume_above_measured_percent": 1.9, "magnetic_order": "antiferromagnetic", "vCPU_hours": 2.2, "longest_run": "Our DFT code, PBE single point with band energies (40 atoms, 90 k-points, bands at 107 k-points, spin-polarised): 74 s on 16 vCPUs (AMD EPYC)"}, {"method": "PBEsol", "program": "our DFT code", "values": {"formation energy": -2.561}, "minus_measured": {"formation energy": 0.382}, "volume_above_measured_percent": -2.3, "magnetic_order": "ferromagnetic, undecided", "vCPU_hours": 3.8, "longest_run": "Our DFT code, PBEsol relaxation (40 atoms, 48 k-points, spin-polarised, 8 steps): 2.3 min on 16 vCPUs (AMD EPYC)", "notes_on_the_results": {"notes": ["Its relaxed structure has space group P-1.", "Its formation energy is from fcc Ca (space group Fm-3m), hcp Fe (space group P6_3/mmc, antiferromagnetic in PBEsol, unlike the real metal; PBEsol puts this form 37 meV per atom lower than bcc Fe), Si (space group Fd-3m) and O₂ molecules."]}}, {"method": "revPBE", "program": "our DFT code", "values": {"formation energy": -2.345}, "minus_measured": {"formation energy": 0.598}, "volume_above_measured_percent": 5.0, "magnetic_order": "antiferromagnetic", "vCPU_hours": 4.4, "longest_run": "Our DFT code, revPBE relaxation (20 atoms, 90 k-points, spin-polarised, 16 steps): 3.8 min on 16 vCPUs (Intel Xeon)", "notes_on_the_results": {"notes": ["Its relaxed structure has space group P-1."]}}, {"method": "RPBE", "program": "our DFT code", "values": {"formation energy": -2.335}, "minus_measured": {"formation energy": 0.608}, "volume_above_measured_percent": 6.7, "magnetic_order": "antiferromagnetic", "vCPU_hours": 4.2, "longest_run": "Our DFT code, RPBE single point (40 atoms, 80 k-points, spin-polarised): 2.5 min on 16 vCPUs (AMD EPYC)"}], "GGAs with dispersion forces": [{"method": "BEEF-vdW", "program": "VASP 6.6.1", "values": {"formation energy": -2.543}, "minus_measured": {"formation energy": 0.4}, "volume_above_measured_percent": 3.4, "magnetic_order": "ferromagnetic, undecided"}, {"method": "optB88-vdW", "program": "VASP 6.6.1", "values": {"formation energy": -2.731}, "minus_measured": {"formation energy": 0.212}, "volume_above_measured_percent": -0.4, "magnetic_order": "ferromagnetic, undecided"}, {"method": "PBE+D3", "program": "our DFT code", "values": {"formation energy": -2.559}, "minus_measured": {"formation energy": 0.384}, "volume_above_measured_percent": -0.8, "magnetic_order": "antiferromagnetic", "vCPU_hours": 2.0, "longest_run": "Our DFT code, PBE+D3 single point with band energies (40 atoms, 90 k-points, bands at 25 k-points, spin-polarised): 78 s on 16 vCPUs (Intel Xeon)"}, {"method": "rev-vdW-DF2", "program": "VASP 6.6.1", "values": {"formation energy": -2.646}, "minus_measured": {"formation energy": 0.297}, "volume_above_measured_percent": -0.9, "magnetic_order": "ferromagnetic, undecided"}, {"method": "revPBE+D3", "program": "our DFT code", "values": {"formation energy": -2.484}, "minus_measured": {"formation energy": 0.459}, "volume_above_measured_percent": -0.7, "magnetic_order": "antiferromagnetic", "vCPU_hours": 2.0, "longest_run": "Our DFT code, revPBE+D3 single point (20 atoms, 45 k-points, spin-polarised): 2.4 min on 4 vCPUs (Intel Xeon)"}, {"method": "rVV10", "program": "VASP 6.6.1", "values": {"formation energy": -2.652}, "minus_measured": {"formation energy": 0.291}, "volume_above_measured_percent": 1.1, "magnetic_order": "ferromagnetic, undecided"}, {"method": "vdW-DF-cx", "program": "VASP 6.6.1", "values": {"formation energy": -2.606}, "minus_measured": {"formation energy": 0.337}, "volume_above_measured_percent": -1.8, "magnetic_order": "antiferromagnetic", "notes_on_the_results": {"notes": ["Its relaxed structure has space group P-1."]}}, {"method": "vdW-DF2", "program": "VASP 6.6.1", "values": {"formation energy": -2.746}, "minus_measured": {"formation energy": 0.197}, "volume_above_measured_percent": 5.5, "magnetic_order": "ferromagnetic, undecided"}, {"method": "vdW-DF3-opt2", "program": "VASP 6.6.1", "values": {"formation energy": -2.678}, "minus_measured": {"formation energy": 0.265}, "volume_above_measured_percent": -1.5, "magnetic_order": "ferromagnetic, undecided"}], "meta-GGAs": [{"method": "LAK", "program": "VASP 6.6.1", "values": {"formation energy": -2.825}, "minus_measured": {"formation energy": 0.118}, "volume_above_measured_percent": 0.9, "magnetic_order": "ferromagnetic"}, {"method": "MS2", "program": "VASP 6.6.1", "values": {"formation energy": -2.6}, "minus_measured": {"formation energy": 0.343}, "volume_above_measured_percent": -5.8, "magnetic_order": "none"}, {"method": "revTPSS", "program": "VASP 6.6.1", "notes": ["In our tests this functional took one or more elements, which it isn't run on, to energies that seem too low by over 0.1 eV per atom. A compound could do the same."], "values": {"formation energy": -2.55}, "minus_measured": {"formation energy": 0.393}, "volume_above_measured_percent": 0.0, "magnetic_order": "antiferromagnetic"}, {"method": "r²SCAN", "program": "our DFT code", "values": {"formation energy": -2.801, "cohesive energy": 6.11}, "minus_measured": {"formation energy": 0.142, "cohesive energy": 0.07}, "volume_above_measured_percent": -0.4, "magnetic_order": "antiferromagnetic", "vCPU_hours": 3.6, "longest_run": "Our DFT code, r²SCAN relaxation (40 atoms, 24 k-points, spin-polarised, 11 steps): 2.9 min on 16 vCPUs (AMD EPYC)"}, {"method": "r²SCAN+D3", "program": "our DFT code", "values": {"formation energy": -2.837}, "minus_measured": {"formation energy": 0.106}, "volume_above_measured_percent": -1.5, "magnetic_order": "antiferromagnetic", "vCPU_hours": 4.1, "longest_run": "Our DFT code, r²SCAN+D3 relaxation (20 atoms, 90 k-points, spin-polarised, 10 steps): 2.4 min on 16 vCPUs (Intel Xeon)"}, {"method": "r²SCAN+D4", "program": "our DFT code", "values": {"formation energy": -2.839}, "minus_measured": {"formation energy": 0.104}, "volume_above_measured_percent": -1.3, "magnetic_order": "antiferromagnetic", "vCPU_hours": 3.7, "longest_run": "Our DFT code, r²SCAN+D4 relaxation (40 atoms, 24 k-points, spin-polarised, 11 steps): 3.8 min on 16 vCPUs (AMD EPYC)"}, {"method": "r²SCAN+rVV10", "program": "our DFT code", "values": {"formation energy": -2.849, "cohesive energy": 6.24}, "minus_measured": {"formation energy": 0.094, "cohesive energy": 0.2}, "volume_above_measured_percent": -1.5, "magnetic_order": "antiferromagnetic", "vCPU_hours": 6.5, "longest_run": "Our DFT code, r²SCAN+rVV10 relaxation (40 atoms, 3×3×3 k-mesh, spin-polarised, 10 steps): 5.5 min on 16 vCPUs (AMD EPYC)"}], "functionals with a Hubbard U": [{"method": "PBE+U", "program": "our DFT code", "is_fitted_to_such_measurements": true, "notes": ["The reference energies of O₂, F₂, Cl₂ and each metal with a U, and most values of U, were fitted to measured formation enthalpies, which may have included this crystal's."], "values": {"formation energy": -2.905}, "minus_measured": {"formation energy": 0.038}, "volume_above_measured_percent": 4.2, "magnetic_order": "antiferromagnetic", "vCPU_hours": 2.7, "longest_run": "Our DFT code, PBE+U single point with band energies (40 atoms, 90 k-points, bands at 81 k-points, spin-polarised): 2.3 min on 16 vCPUs (Intel Xeon)"}, {"method": "r²SCAN+U", "program": "our DFT code", "is_fitted_to_such_measurements": true, "notes": ["The reference energies of O₂, F₂, Cl₂ and each metal with a U, and most values of U, were fitted to measured formation enthalpies, which may have included this crystal's."], "values": {"formation energy": -2.93}, "minus_measured": {"formation energy": 0.013}, "volume_above_measured_percent": 0.3, "magnetic_order": "antiferromagnetic", "vCPU_hours": 2.4, "longest_run": "Our DFT code, r²SCAN+U single point (20 atoms, 45 k-points, spin-polarised): 6.1 min on 4 vCPUs (Intel Xeon)"}], "hybrid functionals": [{"method": "B3LYP", "program": "our DFT code", "values": {"formation energy": -2.889}, "minus_measured": {"formation energy": 0.054}, "volume_above_measured_percent": 3.6, "magnetic_order": "antiferromagnetic, undecided", "vCPU_hours": 108, "longest_run": "Our DFT code, B3LYP relaxation (40 atoms, 16 k-points, spin-polarised, 11 steps): 4.8 h on 16 vCPUs (Intel Xeon)"}, {"method": "HSE06", "program": "our DFT code", "values": {"formation energy": -2.762}, "minus_measured": {"formation energy": 0.181}, "volume_above_measured_percent": 0.9, "magnetic_order": "ferromagnetic", "vCPU_hours": 59, "longest_run": "Our DFT code, HSE06 relaxation (40 atoms, 16 k-points, spin-polarised, 8 steps): 2.2 h on 16 vCPUs (AMD EPYC)"}, {"method": "HSE06+D3", "program": "our DFT code", "values": {"formation energy": -2.831}, "minus_measured": {"formation energy": 0.112}, "volume_above_measured_percent": -2.0, "magnetic_order": "ferromagnetic", "vCPU_hours": 60, "longest_run": "Our DFT code, HSE06+D3 relaxation (40 atoms, 16 k-points, spin-polarised, 6 steps): 2.0 h on 16 vCPUs (Intel Xeon)"}, {"method": "HSEsol", "program": "our DFT code", "values": {"formation energy": -2.833}, "minus_measured": {"formation energy": 0.11}, "volume_above_measured_percent": -2.0, "magnetic_order": "ferromagnetic", "vCPU_hours": 50, "longest_run": "Our DFT code, HSEsol relaxation (40 atoms, 16 k-points, spin-polarised, 6 steps): 88 min on 16 vCPUs (AMD EPYC)"}, {"method": "r²SCAN0", "program": "our DFT code", "values": {"formation energy": -2.985}, "minus_measured": {"formation energy": -0.042}, "volume_above_measured_percent": -1.2, "magnetic_order": "ferromagnetic", "vCPU_hours": 65, "longest_run": "Our DFT code, r²SCAN0 relaxation (40 atoms, 16 k-points, spin-polarised, 6 steps): 2.4 h on 16 vCPUs (AMD EPYC)"}, {"method": "r²SCANh", "program": "our DFT code", "values": {"formation energy": -2.879}, "minus_measured": {"formation energy": 0.064}, "volume_above_measured_percent": -0.7, "magnetic_order": "ferromagnetic", "vCPU_hours": 39, "longest_run": "Our DFT code, r²SCANh relaxation (40 atoms, 16 k-points, spin-polarised, 6 steps): 69 min on 16 vCPUs (Intel Xeon)"}]}, "without_a_value": [{"methods": ["AM05 in VASP"], "why": "It ran, and gave no value of this that we count. Its report says: Elemental O couldn't be calculated in AM05, so there is no formation energy."}, {"methods": ["optB86b-vdW in VASP"], "why": "It ran, and gave no value of this that we count. Its report says: Elemental Fe couldn't be calculated in optB86b-vdW, so there is no formation energy."}, {"methods": ["r²SCAN in VASP"], "why": "It gave no result. The electrons settled in another state when the bands were calculated."}, {"methods": ["SCAN in VASP"], "why": "Our set-up doesn't run it."}, {"methods": ["OFR2 in VASP"], "why": "Our set-up doesn't run it."}]}